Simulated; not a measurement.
{"formula": "Li2In2SiSe6", "space_group": "Cc", "property": "cell", "units": {"volume": "Å³ per atom", "a": "Å", "b": "Å", "c": "Å", "β": "degrees"}, "notes": ["The measured volume is a single paper's, mostly at room temperature, and other papers' can differ from it by 1 or 2%.", "A calculated cell leaves out zero-point and thermal expansion, unless its method names them.", "The starting structure is a measured one from the Crystallography Open Database, with 22 atoms in the primitive cell.", "The measured cell has been carried to the calculated one's setting, which needn't be its paper's.", "A method without structure_from relaxed the crystal itself. Its time sums all of its runs on this crystal, with any search of magnetic orders. A method with structure_from starts from that ground state, whose runs its time leaves out, and so does one with relaxed_again_from, which then relaxes the crystal by its own method. Runs on elements and free atoms, which many crystals share, are mostly left out too. Machines differ, so like runs' times can differ severalfold. K-points are counted before symmetry."], "measured": [{"quantity": "volume", "value": 25.07, "conditions": "at an unlisted temperature", "source": "Yin et al., Inorganic Chemistry, 2012; COD 4329225"}, {"quantity": "a", "value": 12.621, "conditions": "at an unlisted temperature", "source": "Yin et al., Inorganic Chemistry, 2012; COD 4329225"}, {"quantity": "b", "value": 7.379, "conditions": "at an unlisted temperature", "source": "Yin et al., Inorganic Chemistry, 2012; COD 4329225"}, {"quantity": "c", "value": 12.58, "conditions": "at an unlisted temperature", "source": "Yin et al., Inorganic Chemistry, 2012; COD 4329225"}, {"quantity": "β", "value": 109.7, "conditions": "at an unlisted temperature", "source": "Yin et al., Inorganic Chemistry, 2012; COD 4329225"}], "calculated": {"the local density approximation": [{"method": "LDA", "program": "our DFT code", "values": {"volume": 23.77, "a": 12.452, "b": 7.216, "c": 12.412, "β": 110.36}, "minus_measured": {"volume": -1.3, "a": -0.169, "b": -0.163, "c": -0.168, "β": 0.66}, "volume_above_measured_percent": -5.2, "vCPU_hours": 0.4, "longest_run": "Our DFT code, LDA single point (22 atoms, 75 k-points): 41 s on 4 vCPUs (AMD EPYC)"}], "GGAs": [{"method": "AM05", "program": "VASP 6.6.1", "values": {"volume": 25.69, "a": 12.712, "b": 7.466, "c": 12.652, "β": 109.74}, "minus_measured": {"volume": 0.62, "a": 0.091, "b": 0.087, "c": 0.072, "β": 0.04}, "volume_above_measured_percent": 2.5}, {"method": "BLYP", "program": "our DFT code", "values": {"volume": 28.65, "a": 13.205, "b": 7.711, "c": 13.151, "β": 109.7}, "minus_measured": {"volume": 3.58, "a": 0.584, "b": 0.332, "c": 0.571, "β": 0.0}, "volume_above_measured_percent": 14.3, "vCPU_hours": 0.42, "longest_run": "Our DFT code, BLYP single point (22 atoms, 64 k-points): 42 s on 4 vCPUs (AMD EPYC)"}, {"method": "PBE", "program": "VASP 6.6.1", "values": {"volume": 26.53, "a": 12.859, "b": 7.529, "c": 12.814, "β": 109.8}, "minus_measured": {"volume": 1.46, "a": 0.238, "b": 0.15, "c": 0.234, "β": 0.1}, "volume_above_measured_percent": 5.8}, {"method": "PBE", "program": "our DFT code", "values": {"volume": 26.55, "a": 12.879, "b": 7.526, "c": 12.812, "β": 109.84}, "minus_measured": {"volume": 1.48, "a": 0.258, "b": 0.147, "c": 0.232, "β": 0.14}, "volume_above_measured_percent": 5.9, "vCPU_hours": 0.42, "longest_run": "Our DFT code, PBE single point (22 atoms, 24 k-points, spin-polarised): 53 s on 4 vCPUs (AMD EPYC)"}, {"method": "PBEsol", "program": "our DFT code", "values": {"volume": 24.86, "a": 12.614, "b": 7.359, "c": 12.552, "β": 110.13}, "minus_measured": {"volume": -0.21, "a": -0.007, "b": -0.02, "c": -0.028, "β": 0.43}, "volume_above_measured_percent": -0.8, "vCPU_hours": 0.4, "longest_run": "Our DFT code, PBEsol single point (22 atoms, 75 k-points): 42 s on 4 vCPUs (AMD EPYC)"}, {"method": "PBEsol", "program": "VASP 6.6.1", "values": {"volume": 24.86, "a": 12.61, "b": 7.354, "c": 12.563, "β": 110.11}, "minus_measured": {"volume": -0.21, "a": -0.011, "b": -0.025, "c": -0.017, "β": 0.41}, "volume_above_measured_percent": -0.8}, {"method": "revPBE", "program": "our DFT code", "values": {"volume": 27.89, "a": 13.044, "b": 7.683, "c": 12.988, "β": 109.49}, "minus_measured": {"volume": 2.82, "a": 0.423, "b": 0.304, "c": 0.408, "β": -0.21}, "volume_above_measured_percent": 11.3, "vCPU_hours": 0.63, "longest_run": "Our DFT code, revPBE single point with band energies (22 atoms, 18 k-points, bands at 50 k-points): 64 s on 16 vCPUs (Intel Xeon)"}, {"method": "RPBE", "program": "our DFT code", "values": {"volume": 28.24, "a": 13.097, "b": 7.714, "c": 13.041, "β": 109.42}, "minus_measured": {"volume": 3.17, "a": 0.476, "b": 0.335, "c": 0.461, "β": -0.28}, "volume_above_measured_percent": 12.7, "vCPU_hours": 0.42, "longest_run": "Our DFT code, RPBE single point (22 atoms, 18 k-points, spin-polarised): 48 s on 4 vCPUs (AMD EPYC)"}], "GGAs with dispersion forces": [{"method": "BEEF-vdW", "program": "VASP 6.6.1", "values": {"volume": 26.78, "a": 12.936, "b": 7.514, "c": 12.888, "β": 109.87}, "minus_measured": {"volume": 1.71, "a": 0.315, "b": 0.135, "c": 0.308, "β": 0.17}, "volume_above_measured_percent": 6.8}, {"method": "optB86b-vdW", "program": "VASP 6.6.1", "values": {"volume": 25.29, "a": 12.707, "b": 7.362, "c": 12.662, "β": 110.07}, "minus_measured": {"volume": 0.22, "a": 0.086, "b": -0.017, "c": 0.082, "β": 0.37}, "volume_above_measured_percent": 0.9}, {"method": "optB88-vdW", "program": "VASP 6.6.1", "values": {"volume": 25.71, "a": 12.781, "b": 7.397, "c": 12.743, "β": 110.12}, "minus_measured": {"volume": 0.64, "a": 0.16, "b": 0.018, "c": 0.163, "β": 0.42}, "volume_above_measured_percent": 2.6}, {"method": "PBE+D3", "program": "our DFT code", "values": {"volume": 24.5, "a": 12.611, "b": 7.256, "c": 12.567, "β": 110.39}, "minus_measured": {"volume": -0.57, "a": -0.01, "b": -0.123, "c": -0.013, "β": 0.69}, "volume_above_measured_percent": -2.3, "vCPU_hours": 0.4, "longest_run": "Our DFT code, PBE+D3 single point (22 atoms, 75 k-points): 42 s on 4 vCPUs (AMD EPYC)"}, {"method": "rev-vdW-DF2", "program": "VASP 6.6.1", "values": {"volume": 25.36, "a": 12.722, "b": 7.367, "c": 12.678, "β": 110.09}, "minus_measured": {"volume": 0.29, "a": 0.101, "b": -0.012, "c": 0.098, "β": 0.39}, "volume_above_measured_percent": 1.2}, {"method": "revPBE+D3", "program": "our DFT code", "values": {"volume": 23.74, "a": 12.503, "b": 7.144, "c": 12.493, "β": 110.58}, "minus_measured": {"volume": -1.33, "a": -0.118, "b": -0.235, "c": -0.087, "β": 0.88}, "volume_above_measured_percent": -5.3, "vCPU_hours": 0.37, "longest_run": "Our DFT code, revPBE+D3 single point (22 atoms, 81 k-points): 43 s on 4 vCPUs (AMD EPYC)"}, {"method": "rVV10", "program": "VASP 6.6.1", "values": {"volume": 26.05, "a": 12.853, "b": 7.416, "c": 12.823, "β": 110.28}, "minus_measured": {"volume": 0.98, "a": 0.232, "b": 0.037, "c": 0.243, "β": 0.58}, "volume_above_measured_percent": 3.9}, {"method": "vdW-DF-cx", "program": "VASP 6.6.1", "values": {"volume": 24.98, "a": 12.641, "b": 7.344, "c": 12.602, "β": 110.05}, "minus_measured": {"volume": -0.09, "a": 0.02, "b": -0.035, "c": 0.022, "β": 0.35}, "volume_above_measured_percent": -0.4}, {"method": "vdW-DF2", "program": "VASP 6.6.1", "values": {"volume": 28.13, "a": 13.178, "b": 7.609, "c": 13.148, "β": 110.14}, "minus_measured": {"volume": 3.06, "a": 0.557, "b": 0.23, "c": 0.568, "β": 0.44}, "volume_above_measured_percent": 12.2}, {"method": "vdW-DF3-opt2", "program": "VASP 6.6.1", "values": {"volume": 25.11, "a": 12.686, "b": 7.337, "c": 12.643, "β": 110.15}, "minus_measured": {"volume": 0.04, "a": 0.065, "b": -0.042, "c": 0.063, "β": 0.45}, "volume_above_measured_percent": 0.2}], "meta-GGAs": [{"method": "LAK", "program": "VASP 6.6.1", "values": {"volume": 26.85, "a": 12.944, "b": 7.523, "c": 12.903, "β": 109.87}, "minus_measured": {"volume": 1.78, "a": 0.323, "b": 0.144, "c": 0.323, "β": 0.17}, "volume_above_measured_percent": 7.1}, {"method": "MS2", "program": "VASP 6.6.1", "values": {"volume": 25.51, "a": 12.71, "b": 7.424, "c": 12.636, "β": 109.68}, "minus_measured": {"volume": 0.44, "a": 0.089, "b": 0.045, "c": 0.056, "β": -0.02}, "volume_above_measured_percent": 1.8}, {"method": "r²SCAN", "program": "our DFT code", "values": {"volume": 25.88, "a": 12.769, "b": 7.459, "c": 12.701, "β": 109.73}, "minus_measured": {"volume": 0.81, "a": 0.148, "b": 0.08, "c": 0.121, "β": 0.03}, "volume_above_measured_percent": 3.2, "vCPU_hours": 0.78, "longest_run": "Our DFT code, r²SCAN single point (22 atoms, 18 k-points, spin-polarised): 38 s on 4 vCPUs (AMD EPYC)"}, {"method": "r²SCAN", "program": "VASP 6.6.1", "values": {"volume": 25.85, "a": 12.759, "b": 7.454, "c": 12.703, "β": 109.7}, "minus_measured": {"volume": 0.78, "a": 0.138, "b": 0.075, "c": 0.123, "β": 0.0}, "volume_above_measured_percent": 3.1}, {"method": "r²SCAN", "program": "ABINIT 10.8.3", "values": {"volume": 25.83, "a": 12.756, "b": 7.451, "c": 12.701, "β": 109.71}, "minus_measured": {"volume": 0.76, "a": 0.135, "b": 0.072, "c": 0.121, "β": 0.01}, "volume_above_measured_percent": 3.0}, {"method": "r²SCAN+D3", "program": "our DFT code", "values": {"volume": 25.05, "a": 12.658, "b": 7.351, "c": 12.604, "β": 109.97}, "minus_measured": {"volume": -0.02, "a": 0.037, "b": -0.028, "c": 0.024, "β": 0.27}, "volume_above_measured_percent": -0.1, "vCPU_hours": 1.0, "longest_run": "Our DFT code, r²SCAN+D3 single point with band energies (22 atoms, 24 k-points, bands at 54 k-points): 89 s on 16 vCPUs (Intel Xeon)"}, {"method": "r²SCAN+D4", "program": "our DFT code", "values": {"volume": 25.33, "a": 12.698, "b": 7.387, "c": 12.638, "β": 109.9}, "minus_measured": {"volume": 0.26, "a": 0.077, "b": 0.008, "c": 0.058, "β": 0.2}, "volume_above_measured_percent": 1.1, "vCPU_hours": 1.0, "longest_run": "Our DFT code, r²SCAN+D4 single point with band energies (22 atoms, 18 k-points, bands at 54 k-points): 66 s on 16 vCPUs (Intel Xeon)"}, {"method": "r²SCAN+rVV10", "program": "our DFT code", "values": {"volume": 25.16, "a": 12.67, "b": 7.368, "c": 12.614, "β": 109.92}, "minus_measured": {"volume": 0.09, "a": 0.049, "b": -0.011, "c": 0.034, "β": 0.22}, "volume_above_measured_percent": 0.4, "vCPU_hours": 0.83, "longest_run": "Our DFT code, r²SCAN+rVV10 single point (22 atoms, 75 k-points): 44 s on 16 vCPUs (Intel Xeon)"}, {"method": "SCAN", "program": "VASP 6.6.1", "values": {"volume": 25.67, "a": 12.739, "b": 7.429, "c": 12.681, "β": 109.75}, "minus_measured": {"volume": 0.6, "a": 0.118, "b": 0.05, "c": 0.101, "β": 0.05}, "volume_above_measured_percent": 2.4}], "hybrid functionals": [{"method": "B3LYP", "program": "our DFT code", "values": {"volume": 27.59, "a": 13.018, "b": 7.629, "c": 12.974, "β": 109.59}, "minus_measured": {"volume": 2.52, "a": 0.397, "b": 0.25, "c": 0.394, "β": -0.11}, "volume_above_measured_percent": 10.1, "vCPU_hours": 1.9, "longest_run": "Our DFT code, B3LYP relaxation (22 atoms, 15 k-points, 8 steps): 2.0 min on 16 vCPUs (AMD EPYC)"}, {"method": "HSE06", "program": "our DFT code", "values": {"volume": 25.95, "a": 12.763, "b": 7.477, "c": 12.709, "β": 109.72}, "minus_measured": {"volume": 0.88, "a": 0.142, "b": 0.098, "c": 0.129, "β": 0.02}, "volume_above_measured_percent": 3.5, "vCPU_hours": 2.2, "longest_run": "Our DFT code, HSE06 relaxation (22 atoms, 15 k-points, 6 steps): 4.2 min on 16 vCPUs (Intel Xeon)"}, {"method": "HSE06", "program": "VASP 6.6.1", "values": {"volume": 25.99, "a": 12.766, "b": 7.483, "c": 12.709, "β": 109.66}, "minus_measured": {"volume": 0.92, "a": 0.145, "b": 0.104, "c": 0.129, "β": -0.04}, "volume_above_measured_percent": 3.7}, {"method": "HSE06+D3", "program": "our DFT code", "values": {"volume": 23.74, "a": 12.471, "b": 7.179, "c": 12.441, "β": 110.32}, "minus_measured": {"volume": -1.33, "a": -0.15, "b": -0.2, "c": -0.139, "β": 0.62}, "volume_above_measured_percent": -5.3, "vCPU_hours": 1.7, "longest_run": "Our DFT code, HSE06+D3 relaxation (22 atoms, 15 k-points, 7 steps): 99 s on 16 vCPUs (AMD EPYC)"}, {"method": "HSEsol", "program": "our DFT code", "values": {"volume": 24.89, "a": 12.596, "b": 7.368, "c": 12.545, "β": 109.85}, "minus_measured": {"volume": -0.18, "a": -0.025, "b": -0.011, "c": -0.035, "β": 0.15}, "volume_above_measured_percent": -0.7, "vCPU_hours": 11, "longest_run": "Our DFT code, HSEsol relaxation (22 atoms, 15 k-points, 5 steps): 29 min on 16 vCPUs (Intel Xeon)"}, {"method": "PBE0", "program": "our DFT code", "values": {"volume": 25.88, "a": 12.75, "b": 7.471, "c": 12.698, "β": 109.7}, "minus_measured": {"volume": 0.81, "a": 0.129, "b": 0.092, "c": 0.118, "β": 0.0}, "volume_above_measured_percent": 3.2, "vCPU_hours": 2.6, "longest_run": "Our DFT code, PBE0 relaxation (22 atoms, 15 k-points, 6 steps): 4.9 min on 16 vCPUs (Intel Xeon)"}, {"method": "r²SCAN0", "program": "our DFT code", "values": {"volume": 25.57, "a": 12.711, "b": 7.432, "c": 12.648, "β": 109.68}, "minus_measured": {"volume": 0.5, "a": 0.09, "b": 0.053, "c": 0.068, "β": -0.02}, "volume_above_measured_percent": 2.0, "vCPU_hours": 2.2, "longest_run": "Our DFT code, r²SCAN0 relaxation (22 atoms, 15 k-points, 7 steps): 3.0 min on 16 vCPUs (Intel Xeon)"}, {"method": "r²SCANh", "program": "our DFT code", "values": {"volume": 25.75, "a": 12.742, "b": 7.447, "c": 12.683, "β": 109.69}, "minus_measured": {"volume": 0.68, "a": 0.121, "b": 0.068, "c": 0.103, "β": -0.01}, "volume_above_measured_percent": 2.7, "vCPU_hours": 2.1, "longest_run": "Our DFT code, r²SCANh relaxation (22 atoms, 15 k-points, 5 steps): 3.5 min on 16 vCPUs (Intel Xeon)"}]}, "without_a_value": [{"methods": ["revTPSS in VASP"], "why": "Our set-up doesn't run it."}, {"methods": ["r²SCAN-L in VASP"], "why": "Our set-up doesn't run it."}, {"methods": ["OFR2 in VASP"], "why": "Our set-up doesn't run it."}]}